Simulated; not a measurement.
{"formula": "ZrO2", "space_group": "Fm-3m", "property": "cell", "units": {"volume": "Å³ per atom", "a": "Å"}, "notes": ["The measured volume is a single paper's, mostly at room temperature, and other papers' can differ from it by 1 or 2%.", "A calculated cell leaves out zero-point and thermal expansion, unless its method names them.", "The starting structure is a measured one from the Crystallography Open Database, with 3 atoms in the primitive cell.", "Pure ZrO₂ is cubic only when very hot. Cubic crystals measured at room temperature usually hold Y or Ca, with O vacancies. This is the pure oxide.", "A method without structure_from relaxed the crystal itself. Its time sums all of its runs on this crystal, with any search of magnetic orders. A method with structure_from starts from that ground state, whose runs its time leaves out, and so does one with relaxed_again_from, which then relaxes the crystal by its own method. Runs on elements and free atoms, which many crystals share, are mostly left out too. Machines differ, so like runs' times can differ severalfold. K-points are counted before symmetry."], "measured": [{"quantity": "volume", "value": 10.99, "conditions": "at an unlisted temperature", "source": "Katz, Journal of the American Ceramic Society 54, 531, 1971; COD 1521753"}, {"quantity": "a", "value": 5.09, "conditions": "at an unlisted temperature", "source": "Katz, Journal of the American Ceramic Society 54, 531, 1971; COD 1521753"}], "calculated": {"the local density approximation": [{"method": "LDA", "program": "our DFT code", "values": {"volume": 10.58, "a": 5.026}, "minus_measured": {"volume": -0.41, "a": -0.064}, "volume_above_measured_percent": -3.7, "vCPU_hours": 0.0078, "longest_run": "Our DFT code, LDA single point (3 atoms, 7×7×7 k-mesh, spin-polarised): 2 s on 4 vCPUs (Intel Xeon)"}], "GGAs": [{"method": "BLYP", "program": "our DFT code", "values": {"volume": 11.48, "a": 5.165}, "minus_measured": {"volume": 0.49, "a": 0.075}, "volume_above_measured_percent": 4.5, "vCPU_hours": 0.011, "longest_run": "Our DFT code, BLYP relaxation (3 atoms, 7×7×7 k-mesh, 5 steps): 3 s on 4 vCPUs (Intel Xeon)"}, {"method": "PBE", "program": "our DFT code", "values": {"volume": 11.16, "a": 5.116}, "minus_measured": {"volume": 0.17, "a": 0.026}, "volume_above_measured_percent": 1.5, "vCPU_hours": 0.0067, "longest_run": "Our DFT code, PBE relaxation (3 atoms, 7×7×7 k-mesh, 4 steps): 2 s on 4 vCPUs (Intel Xeon)"}, {"method": "PBEsol", "program": "our DFT code", "values": {"volume": 10.82, "a": 5.064}, "minus_measured": {"volume": -0.17, "a": -0.026}, "volume_above_measured_percent": -1.5, "vCPU_hours": 0.0089, "longest_run": "Our DFT code, PBEsol single point (3 atoms, 7×7×7 k-mesh, spin-polarised): 2 s on 4 vCPUs (Intel Xeon)"}, {"method": "revPBE", "program": "our DFT code", "values": {"volume": 11.32, "a": 5.14}, "minus_measured": {"volume": 0.33, "a": 0.05}, "volume_above_measured_percent": 3.0, "vCPU_hours": 0.0089, "longest_run": "Our DFT code, revPBE relaxation (3 atoms, 7×7×7 k-mesh, 5 steps): 4 s on 4 vCPUs (Intel Xeon)"}, {"method": "RPBE", "program": "our DFT code", "values": {"volume": 11.38, "a": 5.15}, "minus_measured": {"volume": 0.39, "a": 0.06}, "volume_above_measured_percent": 3.6, "vCPU_hours": 0.0089, "longest_run": "Our DFT code, RPBE single point with band energies (3 atoms, 7×7×7 k-mesh, bands at 68 k-points): 3 s on 4 vCPUs (Intel Xeon)"}], "GGAs with dispersion forces": [{"method": "BEEF-vdW", "program": "VASP 6.6.1", "values": {"volume": 11.26, "a": 5.132}, "minus_measured": {"volume": 0.27, "a": 0.042}, "volume_above_measured_percent": 2.5}, {"method": "optB86b-vdW", "program": "VASP 6.6.1", "values": {"volume": 11.0, "a": 5.092}, "minus_measured": {"volume": 0.01, "a": 0.002}, "volume_above_measured_percent": 0.1}, {"method": "optB88-vdW", "program": "VASP 6.6.1", "values": {"volume": 11.11, "a": 5.109}, "minus_measured": {"volume": 0.12, "a": 0.019}, "volume_above_measured_percent": 1.1}, {"method": "PBE+D3", "program": "our DFT code", "values": {"volume": 10.97, "a": 5.088}, "minus_measured": {"volume": -0.02, "a": -0.002}, "volume_above_measured_percent": -0.1, "vCPU_hours": 0.0089, "longest_run": "Our DFT code, PBE+D3 relaxation (3 atoms, 7×7×7 k-mesh, 4 steps): 2 s on 4 vCPUs (Intel Xeon)"}, {"method": "rev-vdW-DF2", "program": "VASP 6.6.1", "values": {"volume": 11.02, "a": 5.095}, "minus_measured": {"volume": 0.03, "a": 0.005}, "volume_above_measured_percent": 0.3}, {"method": "revPBE+D3", "program": "our DFT code", "values": {"volume": 10.96, "a": 5.085}, "minus_measured": {"volume": -0.03, "a": -0.005}, "volume_above_measured_percent": -0.3, "vCPU_hours": 0.016, "longest_run": "Our DFT code, revPBE+D3 relaxation (3 atoms, 7×7×7 k-mesh, 4 steps): 3 s on 4 vCPUs (Intel Xeon)"}, {"method": "rVV10", "program": "VASP 6.6.1", "values": {"volume": 11.35, "a": 5.145}, "minus_measured": {"volume": 0.36, "a": 0.055}, "volume_above_measured_percent": 3.3}, {"method": "vdW-DF-cx", "program": "VASP 6.6.1", "values": {"volume": 10.9, "a": 5.076}, "minus_measured": {"volume": -0.09, "a": -0.014}, "volume_above_measured_percent": -0.8}, {"method": "vdW-DF2", "program": "VASP 6.6.1", "values": {"volume": 11.72, "a": 5.201}, "minus_measured": {"volume": 0.73, "a": 0.111}, "volume_above_measured_percent": 6.7}, {"method": "vdW-DF3-opt2", "program": "VASP 6.6.1", "values": {"volume": 10.98, "a": 5.089}, "minus_measured": {"volume": -0.01, "a": -0.001}, "volume_above_measured_percent": -0.1}], "meta-GGAs": [{"method": "LAK", "program": "VASP 6.6.1", "values": {"volume": 11.27, "a": 5.133}, "minus_measured": {"volume": 0.28, "a": 0.043}, "volume_above_measured_percent": 2.6}, {"method": "MS2", "program": "VASP 6.6.1", "values": {"volume": 10.95, "a": 5.084}, "minus_measured": {"volume": -0.04, "a": -0.006}, "volume_above_measured_percent": -0.4}, {"method": "revTPSS", "program": "VASP 6.6.1", "values": {"volume": 11.04, "a": 5.097}, "minus_measured": {"volume": 0.05, "a": 0.007}, "volume_above_measured_percent": 0.4}, {"method": "r²SCAN", "program": "our DFT code", "values": {"volume": 10.99, "a": 5.089}, "minus_measured": {"volume": 0.0, "a": -0.001}, "volume_above_measured_percent": 0.0, "vCPU_hours": 0.0089, "longest_run": "Our DFT code, r²SCAN single point (3 atoms, 7×7×7 k-mesh, spin-polarised): 2 s on 4 vCPUs (Intel Xeon 6975P-C)"}, {"method": "r²SCAN+D3", "program": "our DFT code", "values": {"volume": 10.91, "a": 5.077}, "minus_measured": {"volume": -0.08, "a": -0.013}, "volume_above_measured_percent": -0.8, "vCPU_hours": 0.014, "longest_run": "Our DFT code, r²SCAN+D3 single point with band energies (3 atoms, 7×7×7 k-mesh, bands at 73 k-points): 4 s on 4 vCPUs (Intel Xeon)"}, {"method": "r²SCAN+D4", "program": "our DFT code", "values": {"volume": 10.92, "a": 5.08}, "minus_measured": {"volume": -0.07, "a": -0.01}, "volume_above_measured_percent": -0.6, "vCPU_hours": 0.011, "longest_run": "Our DFT code, r²SCAN+D4 single point (3 atoms, 7×7×7 k-mesh, spin-polarised): 3 s on 4 vCPUs (Intel Xeon)"}, {"method": "r²SCAN+rVV10", "program": "our DFT code", "values": {"volume": 10.92, "a": 5.079}, "minus_measured": {"volume": -0.07, "a": -0.011}, "volume_above_measured_percent": -0.6, "vCPU_hours": 0.019, "longest_run": "Our DFT code, r²SCAN+rVV10 relaxation (3 atoms, 7×7×7 k-mesh, 4 steps): 5 s on 4 vCPUs (Intel Xeon)"}, {"method": "SCAN", "program": "VASP 6.6.1", "values": {"volume": 10.97, "a": 5.087}, "minus_measured": {"volume": -0.02, "a": -0.003}, "volume_above_measured_percent": -0.2}], "hybrid functionals": [{"method": "B3LYP", "program": "our DFT code", "values": {"volume": 11.16, "a": 5.117}, "minus_measured": {"volume": 0.17, "a": 0.027}, "volume_above_measured_percent": 1.6, "vCPU_hours": 0.14, "longest_run": "Our DFT code, B3LYP relaxation (3 atoms, 5×5×5 k-mesh, 4 steps): 24 s on 16 vCPUs (Intel Xeon)"}, {"method": "HSE06", "program": "our DFT code", "values": {"volume": 10.86, "a": 5.07}, "minus_measured": {"volume": -0.13, "a": -0.02}, "volume_above_measured_percent": -1.2, "vCPU_hours": 0.089, "longest_run": "Our DFT code, HSE06 relaxation (3 atoms, 5×5×5 k-mesh, 4 steps): 12 s on 16 vCPUs (Intel Xeon)"}, {"method": "HSE06+D3", "program": "our DFT code", "values": {"volume": 10.65, "a": 5.037}, "minus_measured": {"volume": -0.34, "a": -0.053}, "volume_above_measured_percent": -3.1, "vCPU_hours": 0.19, "longest_run": "Our DFT code, HSE06+D3 relaxation (3 atoms, 5×5×5 k-mesh, 4 steps): 32 s on 16 vCPUs (Intel Xeon)"}, {"method": "HSEsol", "program": "our DFT code", "values": {"volume": 10.65, "a": 5.038}, "minus_measured": {"volume": -0.34, "a": -0.052}, "volume_above_measured_percent": -3.0, "vCPU_hours": 0.074, "longest_run": "Our DFT code, HSEsol relaxation (3 atoms, 5×5×5 k-mesh, 4 steps): 9 s on 16 vCPUs (Intel Xeon)"}, {"method": "PBE0", "program": "our DFT code", "values": {"volume": 10.86, "a": 5.071}, "minus_measured": {"volume": -0.13, "a": -0.019}, "volume_above_measured_percent": -1.1, "vCPU_hours": 0.084, "longest_run": "Our DFT code, PBE0 relaxation (3 atoms, 5×5×5 k-mesh, 4 steps): 10 s on 16 vCPUs (Intel Xeon)"}, {"method": "r²SCAN0", "program": "our DFT code", "values": {"volume": 10.8, "a": 5.061}, "minus_measured": {"volume": -0.19, "a": -0.029}, "volume_above_measured_percent": -1.7, "vCPU_hours": 0.32, "longest_run": "Our DFT code, r²SCAN0 relaxation (3 atoms, 5×5×5 k-mesh, 4 steps): 49 s on 16 vCPUs (Intel Xeon)"}, {"method": "r²SCANh", "program": "our DFT code", "values": {"volume": 10.91, "a": 5.077}, "minus_measured": {"volume": -0.08, "a": -0.013}, "volume_above_measured_percent": -0.8, "vCPU_hours": 0.1, "longest_run": "Our DFT code, r²SCANh single point with band energies (3 atoms, 6×6×6 k-mesh, bands at 2 k-points): 11 s on 16 vCPUs (Intel Xeon)"}]}, "without_a_value": [{"methods": ["AM05 in VASP"], "why": "It gave no result. The electrons did not reach self-consistency."}, {"methods": ["r²SCAN-L in VASP"], "why": "Our set-up doesn't run it."}, {"methods": ["OFR2 in VASP"], "why": "Our set-up doesn't run it."}]}